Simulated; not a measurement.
{"formula": "BaEu2ZnO5", "space_group": "Pnma", "property": "cell", "units": {"volume": "Å³ per atom", "a": "Å", "b": "Å", "c": "Å"}, "notes": ["The measured volume is a single paper's, mostly at room temperature, and other papers' can differ from it by 1 or 2%.", "A calculated cell leaves out zero-point and thermal expansion, unless its method names them.", "The starting structure is a measured one from the Crystallography Open Database, with 36 atoms in the primitive cell.", "Each ground state has the lowest of a few collinear magnetic orders, which needn't be the real crystal's.", "A method without structure_from relaxed the crystal itself. Its time sums all of its runs on this crystal, with any search of magnetic orders. A method with structure_from starts from that ground state, whose runs its time leaves out, and so does one with relaxed_again_from, which then relaxes the crystal by its own method. Runs on elements and free atoms, which many crystals share, are mostly left out too. Machines differ, so like runs' times can differ severalfold. K-points are counted before symmetry."], "notes_on_several_methods": [{"methods": ["LDA", "BLYP", "PBE", "PBEsol", "revPBE", "RPBE", "PBE+D3", "revPBE+D3"], "note": "The ground state's runs didn't search the filling of the open d or f shell, so a state of lower energy, perhaps with a gap, may have been missed."}, {"methods": ["r²SCAN", "r²SCAN+D3", "r²SCAN+D4", "r²SCAN+rVV10"], "note": "r²SCAN puts Eu's filled 4f levels too high, which narrows the gap of a compound of divalent Eu or closes it, and its volume can be 5% too small. It also binds trivalent Eu too weakly, by about 0.6 eV for each Eu atom beyond its usual error, in our test against measurement."}], "measured": [{"quantity": "volume", "value": 14.48, "conditions": "at an unlisted temperature", "source": "Kaduk et al., Journal of Research of the National Institute of Standards and Technology, 1999; COD 1521348"}, {"quantity": "a", "value": 12.536, "conditions": "at an unlisted temperature", "source": "Kaduk et al., Journal of Research of the National Institute of Standards and Technology, 1999; COD 1521348"}, {"quantity": "b", "value": 5.791, "conditions": "at an unlisted temperature", "source": "Kaduk et al., Journal of Research of the National Institute of Standards and Technology, 1999; COD 1521348"}, {"quantity": "c", "value": 7.179, "conditions": "at an unlisted temperature", "source": "Kaduk et al., Journal of Research of the National Institute of Standards and Technology, 1999; COD 1521348"}], "calculated": {"the local density approximation": [{"method": "LDA", "program": "dft", "values": {"volume": 13.66, "a": 12.285, "b": 5.673, "c": 7.057}, "minus_measured": {"volume": -0.82, "a": -0.251, "b": -0.118, "c": -0.122}, "volume_above_measured_percent": -5.6, "magnetic_order": "ferromagnetic", "vCPU_hours": 4.6, "longest_run": "LDA single point with band energies (36 atoms, 180 k-points, bands at 4 k-points, spin-polarised): 3.1 min on 16 vCPUs (Intel Xeon)"}], "GGAs": [{"method": "BLYP", "program": "dft", "values": {"volume": 15.47, "a": 12.78, "b": 5.894, "c": 7.396}, "minus_measured": {"volume": 0.99, "a": 0.244, "b": 0.103, "c": 0.217}, "volume_above_measured_percent": 6.9, "magnetic_order": "ferromagnetic", "vCPU_hours": 3.8, "longest_run": "BLYP relaxation (36 atoms, 105 k-points, spin-polarised, 7 steps): 90 s on 16 vCPUs (Intel Xeon)"}, {"method": "PBE", "program": "dft", "values": {"volume": 14.84, "a": 12.61, "b": 5.818, "c": 7.283}, "minus_measured": {"volume": 0.36, "a": 0.074, "b": 0.027, "c": 0.104}, "volume_above_measured_percent": 2.5, "magnetic_order": "ferromagnetic", "vCPU_hours": 5.4, "longest_run": "PBE relaxation (72 atoms, 90 k-points, spin-polarised, 6 steps): 4.4 min on 16 vCPUs (AMD EPYC)"}, {"method": "PBEsol", "program": "dft", "notes": ["PBEsol puts Eu's filled 4f levels too high, which narrows the gap of a compound of divalent Eu or closes it, and its volume can be 10% too small."], "values": {"volume": 14.14, "a": 12.417, "b": 5.732, "c": 7.151}, "minus_measured": {"volume": -0.34, "a": -0.119, "b": -0.059, "c": -0.028}, "volume_above_measured_percent": -2.3, "magnetic_order": "ferromagnetic", "vCPU_hours": 4.1, "longest_run": "PBEsol relaxation (72 atoms, 54 k-points, spin-polarised, 4 steps): 1.7 min on 16 vCPUs (AMD EPYC)"}, {"method": "revPBE", "program": "dft", "values": {"volume": 15.23, "a": 12.71, "b": 5.864, "c": 7.357}, "minus_measured": {"volume": 0.75, "a": 0.174, "b": 0.073, "c": 0.178}, "volume_above_measured_percent": 5.2, "magnetic_order": "ferromagnetic", "vCPU_hours": 5.0, "longest_run": "revPBE relaxation (72 atoms, 90 k-points, spin-polarised, 7 steps): 3.6 min on 16 vCPUs (AMD EPYC)"}, {"method": "RPBE", "program": "dft", "values": {"volume": 15.38, "a": 12.749, "b": 5.881, "c": 7.386}, "minus_measured": {"volume": 0.9, "a": 0.213, "b": 0.09, "c": 0.207}, "volume_above_measured_percent": 6.3, "magnetic_order": "ferromagnetic", "vCPU_hours": 5.5, "longest_run": "RPBE relaxation (72 atoms, 90 k-points, spin-polarised, 7 steps): 7.1 min on 16 vCPUs (AMD EPYC)"}], "GGAs with dispersion forces": [{"method": "PBE+D3", "program": "dft", "values": {"volume": 14.49, "a": 12.514, "b": 5.778, "c": 7.212}, "minus_measured": {"volume": 0.01, "a": -0.022, "b": -0.013, "c": 0.033}, "volume_above_measured_percent": 0.1, "magnetic_order": "ferromagnetic", "vCPU_hours": 4.5, "longest_run": "PBE+D3 single point with band energies (36 atoms, 180 k-points, bands at 107 k-points, spin-polarised): 2.1 min on 16 vCPUs (AMD EPYC)"}, {"method": "revPBE+D3", "program": "dft", "values": {"volume": 14.54, "a": 12.529, "b": 5.788, "c": 7.22}, "minus_measured": {"volume": 0.06, "a": -0.007, "b": -0.003, "c": 0.041}, "volume_above_measured_percent": 0.5, "magnetic_order": "ferromagnetic", "vCPU_hours": 4.2, "longest_run": "revPBE+D3 relaxation (72 atoms, 90 k-points, spin-polarised, 5 steps): 2.8 min on 16 vCPUs (AMD EPYC)"}], "meta-GGAs": [{"method": "r²SCAN", "program": "dft", "values": {"volume": 14.47, "a": 12.522, "b": 5.778, "c": 7.2}, "minus_measured": {"volume": -0.01, "a": -0.014, "b": -0.013, "c": 0.021}, "volume_above_measured_percent": 0.0, "magnetic_order": "ferromagnetic", "vCPU_hours": 8.1, "longest_run": "r²SCAN single point (72 atoms, 48 k-points, spin-polarised): 2.0 min on 16 vCPUs (AMD EPYC)"}, {"method": "r²SCAN+D3", "program": "dft", "values": {"volume": 14.32, "a": 12.483, "b": 5.76, "c": 7.168}, "minus_measured": {"volume": -0.16, "a": -0.053, "b": -0.031, "c": -0.011}, "volume_above_measured_percent": -1.1, "magnetic_order": "ferromagnetic", "vCPU_hours": 8.2, "longest_run": "r²SCAN+D3 single point (36 atoms, 96 k-points, spin-polarised): 1.8 min on 16 vCPUs (Intel Xeon)"}, {"method": "r²SCAN+D4", "program": "dft", "values": {"volume": 14.37, "a": 12.496, "b": 5.765, "c": 7.178}, "minus_measured": {"volume": -0.11, "a": -0.04, "b": -0.026, "c": -0.001}, "volume_above_measured_percent": -0.8, "magnetic_order": "ferromagnetic", "vCPU_hours": 9.5, "longest_run": "r²SCAN+D4 single point (72 atoms, 48 k-points, spin-polarised): 6.0 min on 16 vCPUs (Intel Xeon)"}, {"method": "r²SCAN+rVV10", "program": "dft", "values": {"volume": 14.29, "a": 12.478, "b": 5.759, "c": 7.16}, "minus_measured": {"volume": -0.19, "a": -0.058, "b": -0.032, "c": -0.019}, "volume_above_measured_percent": -1.3, "magnetic_order": "ferromagnetic, undecided", "vCPU_hours": 8.1, "longest_run": "r²SCAN+rVV10 single point (72 atoms, 48 k-points, spin-polarised): 3.1 min on 16 vCPUs (AMD EPYC)"}], "hybrid functionals": [{"method": "B3LYP", "program": "dft", "values": {"volume": 14.92, "a": 12.64, "b": 5.833, "c": 7.288}, "minus_measured": {"volume": 0.44, "a": 0.104, "b": 0.042, "c": 0.109}, "volume_above_measured_percent": 3.1, "magnetic_order": "antiferromagnetic", "vCPU_hours": 27, "longest_run": "B3LYP single point (72 atoms, 2 k-points, spin-polarised): 12 min on 32 vCPUs (AMD EPYC)"}, {"method": "HSE06", "program": "dft", "values": {"volume": 14.41, "a": 12.499, "b": 5.77, "c": 7.194}, "minus_measured": {"volume": -0.07, "a": -0.037, "b": -0.021, "c": 0.015}, "volume_above_measured_percent": -0.5, "magnetic_order": "antiferromagnetic", "vCPU_hours": 22, "longest_run": "HSE06 single point (72 atoms, 2 k-points, spin-polarised): 12 min on 32 vCPUs (AMD EPYC)"}, {"method": "HSE06+D3", "program": "dft", "values": {"volume": 13.98, "a": 12.382, "b": 5.719, "c": 7.106}, "minus_measured": {"volume": -0.5, "a": -0.154, "b": -0.072, "c": -0.073}, "volume_above_measured_percent": -3.5, "magnetic_order": "antiferromagnetic", "vCPU_hours": 28, "longest_run": "HSE06+D3 single point (72 atoms, 2 k-points, spin-polarised): 20 min on 32 vCPUs (Intel Xeon)"}, {"method": "HSEsol", "program": "dft", "values": {"volume": 13.99, "a": 12.387, "b": 5.717, "c": 7.114}, "minus_measured": {"volume": -0.49, "a": -0.149, "b": -0.074, "c": -0.065}, "volume_above_measured_percent": -3.3, "magnetic_order": "antiferromagnetic", "vCPU_hours": 176, "longest_run": "HSEsol relaxation (72 atoms, 2 k-points, spin-polarised, 9 steps): 3.4 h on 32 vCPUs (Intel Xeon)"}, {"method": "PBE0", "program": "dft", "values": {"volume": 14.41, "a": 12.504, "b": 5.77, "c": 7.192}, "minus_measured": {"volume": -0.07, "a": -0.032, "b": -0.021, "c": 0.013}, "volume_above_measured_percent": -0.4, "magnetic_order": "antiferromagnetic", "vCPU_hours": 30, "longest_run": "PBE0 single point (72 atoms, 2 k-points, spin-polarised): 17 min on 32 vCPUs (AMD EPYC)"}, {"method": "r²SCAN0", "program": "dft", "values": {"volume": 14.27, "a": 12.468, "b": 5.757, "c": 7.157}, "minus_measured": {"volume": -0.21, "a": -0.068, "b": -0.034, "c": -0.022}, "volume_above_measured_percent": -1.4, "magnetic_order": "antiferromagnetic", "vCPU_hours": 34, "longest_run": "r²SCAN0 single point (72 atoms, 2 k-points, spin-polarised): 32 min on 32 vCPUs (Intel Xeon)"}, {"method": "r²SCANh", "program": "dft", "values": {"volume": 14.37, "a": 12.496, "b": 5.769, "c": 7.175}, "minus_measured": {"volume": -0.11, "a": -0.04, "b": -0.022, "c": -0.004}, "volume_above_measured_percent": -0.8, "magnetic_order": "antiferromagnetic", "vCPU_hours": 28, "longest_run": "r²SCANh single point (72 atoms, 2 k-points, spin-polarised): 24 min on 32 vCPUs (Intel Xeon)"}]}}